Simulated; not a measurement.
{"formula": "Zr5Sn3", "space_group": "P6_3/mcm", "property": "Sommerfeld coefficient", "units": {"Sommerfeld coefficient": "mJ/(mol K²)"}, "notes": ["A measured coefficient includes the enhancement of the electrons' mass by phonons and by spin fluctuations.", "A value from a ground state's bands leaves out spin–orbit coupling.", "The starting structure is a calculated one from the Materials Project, with 16 atoms in the primitive cell.", "A method without structure_from relaxed the crystal itself. Its time sums all of its runs on this crystal, with any search of magnetic orders. A method with structure_from starts from that ground state, whose runs its time leaves out, and so does one with relaxed_again_from, which then relaxes the crystal by its own method. Runs on elements and free atoms, which many crystals share, are mostly left out too. Machines differ, so like runs' times can differ severalfold. K-points are counted before symmetry."], "measured": [{"quantity": "Sommerfeld coefficient", "value": 14, "conditions": "from the heat capacity, on a polycrystal", "source": "Lv et al., arXiv:1308.4649, 2013"}], "calculated": {"the local density approximation": [{"method": "LDA's bands alone, averaged over about 0.1 eV", "program": "our DFT code", "values": {"Sommerfeld coefficient": 9.48}, "minus_measured": {"Sommerfeld coefficient": -4.52}, "vCPU_hours": 0.21, "longest_run": "Our DFT code, LDA single point (16 atoms, 324 k-points): 25 s on 4 vCPUs (Intel Xeon)"}], "GGAs": [{"method": "BLYP's bands alone, averaged over about 0.1 eV", "program": "our DFT code", "values": {"Sommerfeld coefficient": 11.6}, "minus_measured": {"Sommerfeld coefficient": -2.4}, "vCPU_hours": 0.52, "longest_run": "Our DFT code, BLYP single point (16 atoms, 96 k-points, spin-polarised, light settings): 37 s on 4 vCPUs (AMD EPYC)"}, {"method": "PBE's bands alone, averaged over about 0.1 eV", "program": "VASP 6.6.1", "values": {"Sommerfeld coefficient": 10.8}, "minus_measured": {"Sommerfeld coefficient": -3.2}}, {"method": "PBE's bands alone, averaged over about 0.1 eV", "program": "our DFT code", "values": {"Sommerfeld coefficient": 10.3}, "minus_measured": {"Sommerfeld coefficient": -3.7}, "vCPU_hours": 0.69, "longest_run": "Our DFT code, PBE single point (16 atoms, 96 k-points, spin-polarised, light settings): 50 s on 16 vCPUs (Intel Xeon)"}, {"method": "PBEsol's bands alone, averaged over about 0.1 eV", "program": "our DFT code", "values": {"Sommerfeld coefficient": 9.66}, "minus_measured": {"Sommerfeld coefficient": -4.34}, "vCPU_hours": 0.18, "longest_run": "Our DFT code, PBEsol single point (16 atoms, 150 k-points, spin-polarised, light settings): 21 s on 4 vCPUs (AMD EPYC)"}, {"method": "PBEsol's bands alone, averaged over about 0.1 eV", "program": "VASP 6.6.1", "values": {"Sommerfeld coefficient": 9.6}, "minus_measured": {"Sommerfeld coefficient": -4.4}}, {"method": "revPBE's bands alone, averaged over about 0.1 eV", "program": "our DFT code", "values": {"Sommerfeld coefficient": 10.2}, "minus_measured": {"Sommerfeld coefficient": -3.8}, "vCPU_hours": 0.75, "longest_run": "Our DFT code, revPBE single point (16 atoms, 96 k-points, spin-polarised, light settings): 86 s on 4 vCPUs (Intel Xeon)"}, {"method": "RPBE's bands alone, averaged over about 0.1 eV", "program": "our DFT code", "values": {"Sommerfeld coefficient": 10.3}, "minus_measured": {"Sommerfeld coefficient": -3.7}, "vCPU_hours": 0.71, "longest_run": "Our DFT code, RPBE single point (16 atoms, 96 k-points, spin-polarised, light settings): 69 s on 4 vCPUs (Intel Xeon)"}], "GGAs with dispersion forces": [{"method": "BEEF-vdW's bands alone, averaged over about 0.1 eV", "program": "VASP 6.6.1", "values": {"Sommerfeld coefficient": 11.0}, "minus_measured": {"Sommerfeld coefficient": -3.0}}, {"method": "optB86b-vdW's bands alone, averaged over about 0.1 eV", "program": "VASP 6.6.1", "values": {"Sommerfeld coefficient": 10.2}, "minus_measured": {"Sommerfeld coefficient": -3.8}}, {"method": "optB88-vdW's bands alone, averaged over about 0.1 eV", "program": "VASP 6.6.1", "values": {"Sommerfeld coefficient": 10.8}, "minus_measured": {"Sommerfeld coefficient": -3.2}}, {"method": "PBE+D3's bands alone, averaged over about 0.1 eV", "program": "our DFT code", "values": {"Sommerfeld coefficient": 9.92}, "minus_measured": {"Sommerfeld coefficient": -4.08}, "vCPU_hours": 0.22, "longest_run": "Our DFT code, PBE+D3 relaxation (16 atoms, 175 k-points, 5 steps): 21 s on 16 vCPUs (AMD EPYC)"}, {"method": "rev-vdW-DF2's bands alone, averaged over about 0.1 eV", "program": "VASP 6.6.1", "values": {"Sommerfeld coefficient": 10.2}, "minus_measured": {"Sommerfeld coefficient": -3.8}}, {"method": "revPBE+D3's bands alone, averaged over about 0.1 eV", "program": "our DFT code", "values": {"Sommerfeld coefficient": 9.76}, "minus_measured": {"Sommerfeld coefficient": -4.24}, "vCPU_hours": 0.3, "longest_run": "Our DFT code, revPBE+D3 single point (16 atoms, 150 k-points, spin-polarised, light settings): 45 s on 4 vCPUs (Intel Xeon)"}, {"method": "rVV10's bands alone, averaged over about 0.1 eV", "program": "VASP 6.6.1", "values": {"Sommerfeld coefficient": 11.2}, "minus_measured": {"Sommerfeld coefficient": -2.8}}, {"method": "vdW-DF-cx's bands alone, averaged over about 0.1 eV", "program": "VASP 6.6.1", "values": {"Sommerfeld coefficient": 9.82}, "minus_measured": {"Sommerfeld coefficient": -4.18}}, {"method": "vdW-DF2's bands alone, averaged over about 0.1 eV", "program": "VASP 6.6.1", "values": {"Sommerfeld coefficient": 12.8}, "minus_measured": {"Sommerfeld coefficient": -1.2}}, {"method": "vdW-DF3-opt2's bands alone, averaged over about 0.1 eV", "program": "VASP 6.6.1", "values": {"Sommerfeld coefficient": 10.2}, "minus_measured": {"Sommerfeld coefficient": -3.8}}], "meta-GGAs": [{"method": "LAK's bands alone, averaged over about 0.1 eV", "program": "VASP 6.6.1", "values": {"Sommerfeld coefficient": 9.97}, "minus_measured": {"Sommerfeld coefficient": -4.03}}, {"method": "MS2's bands alone, averaged over about 0.1 eV", "program": "VASP 6.6.1", "values": {"Sommerfeld coefficient": 9.12}, "minus_measured": {"Sommerfeld coefficient": -4.88}}, {"method": "r²SCAN's bands alone, averaged over about 0.1 eV", "program": "our DFT code", "values": {"Sommerfeld coefficient": 9.15}, "minus_measured": {"Sommerfeld coefficient": -4.85}, "vCPU_hours": 1.1, "longest_run": "Our DFT code, r²SCAN single point (16 atoms, 96 k-points, spin-polarised, light settings): 2.1 min on 4 vCPUs (AMD EPYC)"}, {"method": "r²SCAN's bands alone, averaged over about 0.1 eV", "program": "VASP 6.6.1", "values": {"Sommerfeld coefficient": 9.22}, "minus_measured": {"Sommerfeld coefficient": -4.78}}, {"method": "r²SCAN's bands alone, averaged over about 0.1 eV", "program": "ABINIT 10.8.3", "values": {"Sommerfeld coefficient": 9.2}, "minus_measured": {"Sommerfeld coefficient": -4.8}}, {"method": "r²SCAN+D3's bands alone, averaged over about 0.1 eV", "program": "our DFT code", "values": {"Sommerfeld coefficient": 8.99}, "minus_measured": {"Sommerfeld coefficient": -5.01}, "vCPU_hours": 1.2, "longest_run": "Our DFT code, r²SCAN+D3 single point (16 atoms, 150 k-points, spin-polarised, light settings): 67 s on 4 vCPUs (AMD EPYC)"}, {"method": "r²SCAN+D4's bands alone, averaged over about 0.1 eV", "program": "our DFT code", "values": {"Sommerfeld coefficient": 9.09}, "minus_measured": {"Sommerfeld coefficient": -4.91}, "vCPU_hours": 1.2, "longest_run": "Our DFT code, r²SCAN+D4 single point (16 atoms, 96 k-points, spin-polarised, light settings): 3.0 min on 4 vCPUs (Intel Xeon)"}, {"method": "r²SCAN+rVV10's bands alone, averaged over about 0.1 eV", "program": "our DFT code", "values": {"Sommerfeld coefficient": 9.0}, "minus_measured": {"Sommerfeld coefficient": -5.0}, "vCPU_hours": 1.5, "longest_run": "Our DFT code, r²SCAN+rVV10 single point (32 atoms, 75 k-points, spin-polarised, light settings): 76 s on 16 vCPUs (AMD EPYC)"}]}, "without_a_value": [{"methods": ["AM05 in VASP", "SCAN in VASP", "OFR2 in VASP"], "why": "It gave no result. The electrons did not reach self-consistency."}, {"methods": ["revTPSS in VASP"], "why": "Our set-up doesn't run it."}, {"methods": ["r²SCAN-L in VASP"], "why": "Our set-up doesn't run it."}]}